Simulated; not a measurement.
{"formula": "Li", "space_group": "Im-3m", "property": "heat capacity and entropy", "units": {"heat capacity": "J/(K·mol of atoms)", "standard entropy": "J/(K·mol of atoms)"}, "notes": ["A measured heat capacity is at constant pressure, and so tends to lie above one at constant volume. It also includes any share of the spins and of the conduction electrons.", "A measured entropy includes any share of the spins and of the conduction electrons, and what expansion adds, which a value at a fixed volume leaves out.", "The starting structure is a measured one from the Crystallography Open Database, with 1 atom in the primitive cell.", "A method without structure_from relaxed the crystal itself. Its time sums all of its runs on this crystal, with any search of magnetic orders. A method with structure_from starts from that ground state, whose runs its time leaves out, and so does one with relaxed_again_from, which then relaxes the crystal by its own method. Runs on elements and free atoms, which many crystals share, are mostly left out too. Machines differ, so like runs' times can differ severalfold. K-points are counted before symmetry."], "measured": [{"quantity": "heat capacity", "value": 24.8, "conditions": "at 298 K", "source": "quoted by the CRC Handbook of Chemistry and Physics, 2000"}, {"quantity": "standard entropy", "value": 29.1, "conditions": "at 298 K", "source": "quoted by the CRC Handbook of Chemistry and Physics, 2000"}], "calculated": {"learned potentials": [{"method": "PET-MAD, quasi-harmonic to first order, at constant pressure, on a structure that the potential relaxed and DFT didn't, at 300 K", "program": "the learned potential PET-MAD", "relaxed_again_from": "r²SCAN", "calculation": "quasi-harmonic phonons in a learned potential", "values": {"heat capacity": 23.3}, "minus_measured": {"heat capacity": -1.5}, "vCPU_hours": 0.04, "longest_run": "The learned potential PET-MAD, relaxation, and quasi-harmonic phonons in supercells (1-atom unit cell): 25 s on 4 vCPUs (AMD EPYC)"}, {"method": "PET-OMAD, quasi-harmonic to first order, at constant pressure, on a structure that the potential relaxed and DFT didn't, at 300 K", "program": "the learned potential PET-OMAD", "relaxed_again_from": "r²SCAN", "calculation": "quasi-harmonic phonons in a learned potential", "values": {"heat capacity": 23.6}, "minus_measured": {"heat capacity": -1.2}, "vCPU_hours": 0.03, "longest_run": "The learned potential PET-OMAD, relaxation, and quasi-harmonic phonons in supercells (1-atom unit cell): 19 s on 4 vCPUs (AMD EPYC)"}, {"method": "PET-OMat, quasi-harmonic to first order, at constant pressure, on a structure that the potential relaxed and DFT didn't, at 300 K", "program": "the learned potential PET-OMat", "relaxed_again_from": "r²SCAN", "calculation": "quasi-harmonic phonons in a learned potential", "values": {"heat capacity": 23.5}, "minus_measured": {"heat capacity": -1.3}, "vCPU_hours": 0.029, "longest_run": "The learned potential PET-OMat, relaxation, and quasi-harmonic phonons in supercells (1-atom unit cell): 18 s on 4 vCPUs (AMD EPYC)"}], "GGAs": [{"method": "PBEsol, quasi-harmonic to first order, at constant pressure, with the electrons' part, if any, at 300 K, on the crystal relaxed again in that", "program": "The DFT code; the learned potential PET-OMAD; the learned potential PET-MAD; the learned potential PET-OMat", "relaxed_again_from": "r²SCAN", "calculation": "quasi-harmonic phonons", "notes": ["Learned potentials only chose its wavevectors and screened its stability."], "values": {"heat capacity": 23.7}, "minus_measured": {"heat capacity": -1.1}, "vCPU_hours": 0.13, "longest_run": "PBEsol single point (6 atoms, 264 k-points): 3 s on 4 vCPUs (AMD EPYC)"}], "meta-GGAs": [{"method": "r²SCAN, quasi-harmonic to first order, at constant pressure, with the electrons' part, if any, at 300 K", "program": "The DFT code; the learned potential PET-OMAD; the learned potential PET-MAD; the learned potential PET-OMat", "structure_from": "r²SCAN", "calculation": "quasi-harmonic phonons", "notes": ["Learned potentials only chose its wavevectors and screened its stability."], "values": {"heat capacity": 23.6}, "minus_measured": {"heat capacity": -1.2}, "vCPU_hours": 0.26, "longest_run": "r²SCAN single point (6 atoms, 264 k-points): 9 s on 4 vCPUs (AMD EPYC)"}]}}